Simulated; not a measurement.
{"formula": "Y2O3", "space_group": "Ia-3", "property": "formation and cohesive energy", "units": {"formation energy": "eV per atom", "cohesive energy": "eV per atom"}, "notes": ["A measured enthalpy of formation is usually for about 298 K, and from the elements in their standard states. It includes zero-point motion and the heat that the compound and its elements take up from 0 K, which a calculated formation energy leaves out.", "A measured cohesive energy includes spin–orbit coupling, which usually lowers it, and which matters only with heavier elements. Zero-point motion, which a calculated one leaves out, lowers it too, unless that has been taken out.", "The measured volume is a single paper's, mostly at room temperature, and other papers' can differ from it by 1 or 2%.", "The starting structure is a measured one from the Crystallography Open Database, with 40 atoms in the primitive cell.", "A method without structure_from relaxed the crystal itself. Its time sums all of its runs on this crystal, with any search of magnetic orders. A method with structure_from starts from that ground state, whose runs its time leaves out, and so does one with relaxed_again_from, which then relaxes the crystal by its own method. Runs on elements and free atoms, which many crystals share, are mostly left out too. Machines differ, so like runs' times can differ severalfold. K-points are counted before symmetry."], "measured": [{"quantity": "enthalpy of formation", "value": -3.949, "conditions": "at room temperature, taken here to be of the form with space group Ia-3", "source": "quoted by Friedrich et al., arXiv:1811.08952, 2018"}, {"quantity": "cohesive energy", "value": 7.21, "conditions": "with the zero-point motion left in, extrapolated to 0 K, from enthalpies of formation and atomisation", "source": "assessed by Santana et al., arXiv:1608.06321, 2016"}], "calculated": {"the local density approximation": [{"method": "LDA", "program": "our DFT code", "notes": ["Its PAW files were made for PBE, and in tests two programs' LDA formation energies typically differed by 0.01 eV per atom, and by 0.02 in oxides."], "values": {"formation energy": -3.932}, "minus_measured": {"formation energy": 0.017}, "volume_above_measured_percent": -4.2, "vCPU_hours": 0.23, "longest_run": "Our DFT code, LDA single point (40 atoms, 3×3×3 k-mesh, spin-polarised): 25 s on 4 vCPUs (AMD EPYC)"}], "GGAs": [{"method": "BLYP", "program": "our DFT code", "values": {"formation energy": -3.767}, "minus_measured": {"formation energy": 0.182}, "volume_above_measured_percent": 4.4, "vCPU_hours": 0.36, "longest_run": "Our DFT code, BLYP relaxation (40 atoms, 3×3×3 k-mesh, 6 steps): 38 s on 16 vCPUs (AMD EPYC)"}, {"method": "PBE", "program": "VASP 6.6.1", "values": {"formation energy": -3.582}, "minus_measured": {"formation energy": 0.367}, "volume_above_measured_percent": 1.6}, {"method": "PBE", "program": "our DFT code", "values": {"formation energy": -3.577}, "minus_measured": {"formation energy": 0.372}, "volume_above_measured_percent": 1.5, "vCPU_hours": 0.23, "longest_run": "Our DFT code, PBE single point with band energies (40 atoms, 3×3×3 k-mesh, bands at 26 k-points): 22 s on 16 vCPUs (Intel Xeon)"}, {"method": "PBEsol", "program": "our DFT code", "values": {"formation energy": -3.656}, "minus_measured": {"formation energy": 0.293}, "volume_above_measured_percent": -1.7, "vCPU_hours": 0.22, "longest_run": "Our DFT code, PBEsol single point (40 atoms, 3×3×3 k-mesh, spin-polarised): 28 s on 4 vCPUs (AMD EPYC)"}, {"method": "PBEsol", "program": "VASP 6.6.1", "values": {"formation energy": -3.665}, "minus_measured": {"formation energy": 0.284}, "volume_above_measured_percent": -1.6}, {"method": "revPBE", "program": "our DFT code", "values": {"formation energy": -3.425}, "minus_measured": {"formation energy": 0.524}, "volume_above_measured_percent": 3.3, "vCPU_hours": 0.32, "longest_run": "Our DFT code, revPBE single point with band energies (40 atoms, 3×3×3 k-mesh, bands at 12 k-points): 30 s on 16 vCPUs (Intel Xeon)"}, {"method": "RPBE", "program": "our DFT code", "values": {"formation energy": -3.412}, "minus_measured": {"formation energy": 0.537}, "volume_above_measured_percent": 4.0, "vCPU_hours": 0.32, "longest_run": "Our DFT code, RPBE relaxation (40 atoms, 3×3×3 k-mesh, 6 steps): 37 s on 16 vCPUs (AMD EPYC)"}], "GGAs with dispersion forces": [{"method": "BEEF-vdW", "program": "VASP 6.6.1", "values": {"formation energy": -3.635}, "minus_measured": {"formation energy": 0.314}, "volume_above_measured_percent": 2.7}, {"method": "optB86b-vdW", "program": "VASP 6.6.1", "values": {"formation energy": -3.786}, "minus_measured": {"formation energy": 0.163}, "volume_above_measured_percent": -0.1}, {"method": "PBE+D3", "program": "our DFT code", "values": {"formation energy": -3.658}, "minus_measured": {"formation energy": 0.291}, "volume_above_measured_percent": -0.2, "vCPU_hours": 0.24, "longest_run": "Our DFT code, PBE+D3 single point with band energies (40 atoms, 3×3×3 k-mesh, bands at 26 k-points): 22 s on 16 vCPUs (Intel Xeon)"}, {"method": "rev-vdW-DF2", "program": "VASP 6.6.1", "values": {"formation energy": -3.778}, "minus_measured": {"formation energy": 0.171}, "volume_above_measured_percent": 0.2}, {"method": "revPBE+D3", "program": "our DFT code", "values": {"formation energy": -3.584}, "minus_measured": {"formation energy": 0.365}, "volume_above_measured_percent": -0.1, "vCPU_hours": 0.23, "longest_run": "Our DFT code, revPBE+D3 single point (40 atoms, 3×3×3 k-mesh, spin-polarised): 27 s on 4 vCPUs (AMD EPYC)"}, {"method": "rVV10", "program": "VASP 6.6.1", "values": {"formation energy": -3.796}, "minus_measured": {"formation energy": 0.153}, "volume_above_measured_percent": 2.6}, {"method": "vdW-DF-cx", "program": "VASP 6.6.1", "values": {"formation energy": -3.724}, "minus_measured": {"formation energy": 0.225}, "volume_above_measured_percent": -0.9}, {"method": "vdW-DF2", "program": "VASP 6.6.1", "values": {"formation energy": -3.967}, "minus_measured": {"formation energy": -0.018}, "volume_above_measured_percent": 6.1}, {"method": "vdW-DF3-opt2", "program": "VASP 6.6.1", "values": {"formation energy": -3.813}, "minus_measured": {"formation energy": 0.136}, "volume_above_measured_percent": -0.3}], "meta-GGAs": [{"method": "LAK", "program": "VASP 6.6.1", "notes": ["Its formation energy is from hcp Y (space group P6_3/mmc, ferromagnetic in LAK, unlike the real metal) and O₂ molecules."], "values": {"formation energy": -3.852}, "minus_measured": {"formation energy": 0.097}, "volume_above_measured_percent": 2.7}, {"method": "MS2", "program": "VASP 6.6.1", "values": {"formation energy": -3.678}, "minus_measured": {"formation energy": 0.271}, "volume_above_measured_percent": -0.4, "notes_on_the_results": {"notes": ["Its formation energy is from hcp Y (space group P6_3/mmc, ferromagnetic in MS2, unlike the real metal) and O₂ molecules."]}}, {"method": "revTPSS", "program": "VASP 6.6.1", "notes": ["In our tests this functional took one or more elements, which it isn't run on, to energies that seem too low by over 0.1 eV per atom. A compound could do the same."], "values": {"formation energy": -3.621}, "minus_measured": {"formation energy": 0.328}, "volume_above_measured_percent": 0.7}, {"method": "r²SCAN", "program": "our DFT code", "notes": ["Its formation energy is from hcp Y (space group P6_3/mmc, ferromagnetic in r²SCAN, unlike the real metal; the moments lower it by about 40 meV per atom) and O₂ molecules."], "values": {"formation energy": -3.871, "cohesive energy": 7.22}, "minus_measured": {"formation energy": 0.078, "cohesive energy": 0.01}, "volume_above_measured_percent": 0.2, "vCPU_hours": 0.14, "H100_GPU_hours": 0.0015, "longest_run": "Our DFT code, r²SCAN single point (40 atoms, 3×3×3 k-mesh, spin-polarised): 53 s on 4 vCPUs (Intel Xeon Platinum 8488C)"}, {"method": "r²SCAN", "program": "VASP 6.6.1", "notes": ["Its formation energy is from hcp Y (space group P6_3/mmc, ferromagnetic in r²SCAN, unlike the real metal; the moments lower it by about 40 meV per atom) and O₂ molecules."], "values": {"formation energy": -3.876, "cohesive energy": 7.21}, "minus_measured": {"formation energy": 0.073, "cohesive energy": 0.0}, "volume_above_measured_percent": 0.2}, {"method": "r²SCAN", "program": "ABINIT 10.8.3", "notes": ["Its formation energy is from hcp Y (space group P6_3/mmc, ferromagnetic in r²SCAN, unlike the real metal; the moments lower it by about 40 meV per atom) and O₂ molecules.", "With this program's PAW files, the formation energies of some oxides, nitrides and fluorides lay 0.04 to 0.07 eV per atom from another program's in tests."], "values": {"formation energy": -3.876}, "minus_measured": {"formation energy": 0.073}, "volume_above_measured_percent": 0.0}, {"method": "r²SCAN+D3", "program": "our DFT code", "notes": ["Its formation energy is from hcp Y (space group P6_3/mmc, ferromagnetic in r²SCAN+D3, unlike the real metal; the moments lower it by about 40 meV per atom) and O₂ molecules."], "values": {"formation energy": -3.914}, "minus_measured": {"formation energy": 0.035}, "volume_above_measured_percent": -0.6, "vCPU_hours": 0.29, "longest_run": "Our DFT code, r²SCAN+D3 relaxation (40 atoms, 3×3×3 k-mesh, 4 steps): 23 s on 16 vCPUs (AMD EPYC)"}, {"method": "r²SCAN+D4", "program": "our DFT code", "notes": ["Its formation energy is from hcp Y (space group P6_3/mmc, ferromagnetic in r²SCAN+D4, unlike the real metal; the moments lower it by about 40 meV per atom) and O₂ molecules."], "values": {"formation energy": -3.921}, "minus_measured": {"formation energy": 0.028}, "volume_above_measured_percent": -0.4, "vCPU_hours": 0.45, "longest_run": "Our DFT code, r²SCAN+D4 single point with band energies (40 atoms, 3×3×3 k-mesh, bands at 26 k-points): 31 s on 16 vCPUs (Intel Xeon)"}, {"method": "r²SCAN+rVV10", "program": "our DFT code", "notes": ["Its formation energy is from hcp Y (space group P6_3/mmc, ferromagnetic in r²SCAN+rVV10, unlike the real metal; the moments lower it by about 40 meV per atom) and O₂ molecules."], "values": {"formation energy": -3.922, "cohesive energy": 7.37}, "minus_measured": {"formation energy": 0.027, "cohesive energy": 0.16}, "volume_above_measured_percent": -0.6, "vCPU_hours": 0.5, "longest_run": "Our DFT code, r²SCAN+rVV10 single point (40 atoms, 3×3×3 k-mesh, spin-polarised): 43 s on 16 vCPUs (AMD EPYC)"}, {"method": "SCAN", "program": "VASP 6.6.1", "notes": ["Its formation energy is from hcp Y (space group P6_3/mmc, ferromagnetic in SCAN, unlike the real metal) and O₂ molecules."], "values": {"formation energy": -3.907}, "minus_measured": {"formation energy": 0.042}, "volume_above_measured_percent": -0.2}], "hybrid functionals": [{"method": "B3LYP", "program": "our DFT code", "values": {"formation energy": -3.95}, "minus_measured": {"formation energy": -0.001}, "volume_above_measured_percent": 2.1, "vCPU_hours": 1.6, "longest_run": "Our DFT code, B3LYP relaxation (40 atoms, 2×2×2 k-mesh, 5 steps): 3.7 min on 16 vCPUs (AMD EPYC)", "notes_on_the_results": {"notes": ["Its formation energy is from hcp Y (space group P6_3/mmc, antiferromagnetic in the lowest state that our search found in B3LYP, unlike the real metal) and O₂ molecules."]}}, {"method": "HSE06", "program": "our DFT code", "notes": ["Its formation energy is from hcp Y (space group P6_3/mmc, ferromagnetic in the lowest state that our search found in HSE06, unlike the real metal; the moments lower it by about 50 meV per atom) and O₂ molecules."], "values": {"formation energy": -3.72}, "minus_measured": {"formation energy": 0.229}, "volume_above_measured_percent": -0.5, "vCPU_hours": 1.4, "longest_run": "Our DFT code, HSE06 relaxation (40 atoms, 2×2×2 k-mesh, 5 steps): 2.8 min on 16 vCPUs (AMD EPYC)"}, {"method": "HSE06", "program": "VASP 6.6.1", "notes": ["Its formation energy is from hcp Y (space group P6_3/mmc, ferromagnetic in the lowest state that our search found in HSE06, unlike the real metal; the moments lower it by about 50 meV per atom) and O₂ molecules."], "values": {"formation energy": -3.73}, "minus_measured": {"formation energy": 0.219}, "volume_above_measured_percent": -0.5}, {"method": "HSE06+D3", "program": "our DFT code", "values": {"formation energy": -3.817}, "minus_measured": {"formation energy": 0.132}, "volume_above_measured_percent": -2.7, "vCPU_hours": 1.6, "longest_run": "Our DFT code, HSE06+D3 relaxation (40 atoms, 2×2×2 k-mesh, 5 steps): 2.7 min on 16 vCPUs (AMD EPYC)", "notes_on_the_results": {"notes": ["Its formation energy is from hcp Y (space group P6_3/mmc, antiferromagnetic in the lowest state that our search found in HSE06+D3, unlike the real metal) and O₂ molecules."]}}, {"method": "HSEsol", "program": "our DFT code", "notes": ["Its formation energy is from hcp Y (space group P6_3/mmc, ferromagnetic in the lowest state that our search found in HSEsol, unlike the real metal) and O₂ molecules."], "values": {"formation energy": -3.81}, "minus_measured": {"formation energy": 0.139}, "volume_above_measured_percent": -2.6, "vCPU_hours": 1.3, "longest_run": "Our DFT code, HSEsol relaxation (40 atoms, 2×2×2 k-mesh, 5 steps): 3.2 min on 16 vCPUs (AMD EPYC)"}, {"method": "PBE0", "program": "our DFT code", "notes": ["Its formation energy is from hcp Y (space group P6_3/mmc, ferromagnetic in the lowest state that our search found in PBE0, unlike the real metal) and O₂ molecules."], "values": {"formation energy": -3.737}, "minus_measured": {"formation energy": 0.212}, "volume_above_measured_percent": -0.4, "vCPU_hours": 1.6, "longest_run": "Our DFT code, PBE0 relaxation (40 atoms, 2×2×2 k-mesh, 5 steps): 4.0 min on 16 vCPUs (AMD EPYC)"}, {"method": "r²SCAN0", "program": "our DFT code", "values": {"formation energy": -3.922}, "minus_measured": {"formation energy": 0.027}, "volume_above_measured_percent": -1.0, "vCPU_hours": 1.6, "longest_run": "Our DFT code, r²SCAN0 relaxation (40 atoms, 2×2×2 k-mesh, 5 steps): 4.2 min on 16 vCPUs (AMD EPYC)", "notes_on_the_results": {"notes": ["Its formation energy is from hcp Y (space group P6_3/mmc, antiferromagnetic in the lowest state that our search found in r²SCAN0, unlike the real metal) and O₂ molecules."]}}, {"method": "r²SCANh", "program": "our DFT code", "values": {"formation energy": -3.894}, "minus_measured": {"formation energy": 0.055}, "volume_above_measured_percent": -0.3, "vCPU_hours": 1.2, "longest_run": "Our DFT code, r²SCANh relaxation (40 atoms, 2×2×2 k-mesh, 4 steps): 2.8 min on 16 vCPUs (AMD EPYC)", "notes_on_the_results": {"notes": ["Its formation energy is from hcp Y (space group P6_3/mmc, ferromagnetic in the lowest state that our search found in r²SCANh, unlike the real metal; the moments lower it by about 75 meV per atom) and O₂ molecules."]}}]}, "without_a_value": [{"methods": ["AM05 in VASP"], "why": "Our set-up doesn't run it."}, {"methods": ["optB88-vdW in VASP"], "why": "Our set-up doesn't run it."}, {"methods": ["r²SCAN-L in VASP"], "why": "Our set-up doesn't run it."}, {"methods": ["OFR2 in VASP"], "why": "Our set-up doesn't run it."}]}